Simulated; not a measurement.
{"formula": "LuIr", "space_group": "Pm-3m", "property": "cell", "units": {"volume": "Å³ per atom", "a": "Å"}, "notes": ["The measured volume is a single paper's, mostly at room temperature, and other papers' can differ from it by 1 or 2%.", "A calculated cell leaves out zero-point and thermal expansion, unless its method names them.", "The starting structure is a measured one from the Crystallography Open Database, with 2 atoms in the primitive cell.", "Each ground state has the lowest of a few collinear magnetic orders, which needn't be the real crystal's.", "A method without structure_from relaxed the crystal itself. Its time sums all of its runs on this crystal, with any search of magnetic orders. A method with structure_from starts from that ground state, whose runs its time leaves out, and so does one with relaxed_again_from, which then relaxes the crystal by its own method. Runs on elements and free atoms, which many crystals share, are mostly left out too. Machines differ, so like runs' times can differ severalfold. K-points are counted before symmetry."], "measured": [{"quantity": "volume", "value": 18.5, "conditions": "at an unlisted temperature", "source": "Dwight et al., Acta Crystallographica 18, 835, 1965; COD 2310895"}, {"quantity": "a", "value": 3.332, "conditions": "at an unlisted temperature", "source": "Dwight et al., Acta Crystallographica 18, 835, 1965; COD 2310895"}], "calculated": {"learned potentials": [{"method": "MACE-MPA-0 (a learned potential that was trained on PBE), at its own relaxed structure and not DFT's", "program": "UPET 0.3.1; MACE 0.3.16; ASE 3.30", "calculation": "a look by learned potentials", "values": {"volume": 18.88}, "minus_measured": {"volume": 0.38}, "vCPU_hours": 0.38, "longest_run": "The learned potentials MACE-MPA-0, PET-MAD, PET-OMat and PET-OMATPES, relaxation in each (36 atoms): 47 s on 4 vCPUs (AMD EPYC)", "time_is_shared_with": ["PET-MAD", "PET-OMATPES", "PET-OMat"]}, {"method": "PET-MAD (a learned potential that was trained on r²SCAN), at its own relaxed structure and not DFT's", "program": "UPET 0.3.1; MACE 0.3.16; ASE 3.30", "calculation": "a look by learned potentials", "values": {"volume": 18.47}, "minus_measured": {"volume": -0.03}, "vCPU_hours": 0.38, "longest_run": "The learned potentials MACE-MPA-0, PET-MAD, PET-OMat and PET-OMATPES, relaxation in each (36 atoms): 47 s on 4 vCPUs (AMD EPYC)", "time_is_shared_with": ["PET-OMATPES", "PET-OMat", "MACE-MPA-0"]}, {"method": "PET-OMat (a learned potential that was trained on PBE), at its own relaxed structure and not DFT's", "program": "UPET 0.3.1; MACE 0.3.16; ASE 3.30", "calculation": "a look by learned potentials", "values": {"volume": 18.85}, "minus_measured": {"volume": 0.35}, "vCPU_hours": 0.38, "longest_run": "The learned potentials MACE-MPA-0, PET-MAD, PET-OMat and PET-OMATPES, relaxation in each (36 atoms): 47 s on 4 vCPUs (AMD EPYC)", "time_is_shared_with": ["PET-MAD", "PET-OMATPES", "MACE-MPA-0"]}, {"method": "PET-OMATPES (a learned potential that was trained on r²SCAN), at its own relaxed structure and not DFT's", "program": "UPET 0.3.1; MACE 0.3.16; ASE 3.30", "calculation": "a look by learned potentials", "values": {"volume": 18.45}, "minus_measured": {"volume": -0.05}, "vCPU_hours": 0.38, "longest_run": "The learned potentials MACE-MPA-0, PET-MAD, PET-OMat and PET-OMATPES, relaxation in each (36 atoms): 47 s on 4 vCPUs (AMD EPYC)", "time_is_shared_with": ["PET-MAD", "PET-OMat", "MACE-MPA-0"]}], "the local density approximation": [{"method": "LDA", "program": "our DFT code", "values": {"volume": 17.66, "a": 3.281}, "minus_measured": {"volume": -0.84, "a": -0.051}, "volume_above_measured_percent": -4.5, "magnetic_order": "none", "vCPU_hours": 0.04, "longest_run": "Our DFT code, LDA relaxation (2 atoms, 5,488 k-points, 4 steps): 15 s on 4 vCPUs (AMD EPYC)"}], "GGAs": [{"method": "AM05", "program": "VASP 6.6.1", "values": {"volume": 18.17, "a": 3.312}, "minus_measured": {"volume": -0.33, "a": -0.02}, "volume_above_measured_percent": -1.8, "magnetic_order": "none"}, {"method": "BLYP", "program": "our DFT code", "values": {"volume": 19.84, "a": 3.411}, "minus_measured": {"volume": 1.34, "a": 0.079}, "volume_above_measured_percent": 7.3, "magnetic_order": "none", "vCPU_hours": 0.12, "longest_run": "Our DFT code, BLYP relaxation (2 atoms, 2,916 k-points, spin-polarised, 6 steps): 41 s on 4 vCPUs (AMD EPYC)"}, {"method": "PBE", "program": "VASP 6.6.1", "values": {"volume": 19.03, "a": 3.364}, "minus_measured": {"volume": 0.53, "a": 0.032}, "volume_above_measured_percent": 2.9, "magnetic_order": "none"}, {"method": "PBE", "program": "our DFT code", "values": {"volume": 18.96, "a": 3.36}, "minus_measured": {"volume": 0.46, "a": 0.028}, "volume_above_measured_percent": 2.5, "magnetic_order": "none", "vCPU_hours": 0.1, "longest_run": "Our DFT code, PBE relaxation (2 atoms, 2,916 k-points, spin-polarised, 5 steps): 34 s on 4 vCPUs (Intel Xeon)"}, {"method": "PBEsol", "program": "our DFT code", "values": {"volume": 18.16, "a": 3.312}, "minus_measured": {"volume": -0.34, "a": -0.02}, "volume_above_measured_percent": -1.8, "magnetic_order": "none", "vCPU_hours": 0.091, "longest_run": "Our DFT code, PBEsol relaxation (2 atoms, 2,916 k-points, spin-polarised, 5 steps): 27 s on 4 vCPUs (Intel Xeon)"}, {"method": "PBEsol", "program": "VASP 6.6.1", "values": {"volume": 18.22, "a": 3.315}, "minus_measured": {"volume": -0.28, "a": -0.017}, "volume_above_measured_percent": -1.5, "magnetic_order": "none"}, {"method": "revPBE", "program": "our DFT code", "values": {"volume": 19.3, "a": 3.379}, "minus_measured": {"volume": 0.8, "a": 0.047}, "volume_above_measured_percent": 4.3, "magnetic_order": "none", "vCPU_hours": 0.11, "longest_run": "Our DFT code, revPBE relaxation (2 atoms, 2,916 k-points, spin-polarised, 6 steps): 37 s on 4 vCPUs (Intel Xeon)"}, {"method": "RPBE", "program": "our DFT code", "values": {"volume": 19.43, "a": 3.387}, "minus_measured": {"volume": 0.93, "a": 0.055}, "volume_above_measured_percent": 5.0, "magnetic_order": "none", "vCPU_hours": 0.11, "longest_run": "Our DFT code, RPBE relaxation (2 atoms, 2,916 k-points, spin-polarised, 6 steps): 37 s on 4 vCPUs (Intel Xeon)"}], "GGAs with dispersion forces": [{"method": "BEEF-vdW", "program": "VASP 6.6.1", "values": {"volume": 19.19, "a": 3.373}, "minus_measured": {"volume": 0.69, "a": 0.041}, "volume_above_measured_percent": 3.7, "magnetic_order": "none"}, {"method": "optB86b-vdW", "program": "VASP 6.6.1", "values": {"volume": 18.5, "a": 3.332}, "minus_measured": {"volume": 0.0, "a": 0.0}, "volume_above_measured_percent": 0.0, "magnetic_order": "none"}, {"method": "optB88-vdW", "program": "VASP 6.6.1", "values": {"volume": 18.84, "a": 3.352}, "minus_measured": {"volume": 0.34, "a": 0.02}, "volume_above_measured_percent": 1.8, "magnetic_order": "none"}, {"method": "PBE+D3", "program": "our DFT code", "values": {"volume": 18.35, "a": 3.323}, "minus_measured": {"volume": -0.15, "a": -0.009}, "volume_above_measured_percent": -0.8, "magnetic_order": "none", "vCPU_hours": 0.076, "longest_run": "Our DFT code, PBE+D3 relaxation (2 atoms, 2,916 k-points, spin-polarised, 4 steps): 23 s on 4 vCPUs (AMD EPYC)"}, {"method": "rev-vdW-DF2", "program": "VASP 6.6.1", "values": {"volume": 18.56, "a": 3.336}, "minus_measured": {"volume": 0.06, "a": 0.004}, "volume_above_measured_percent": 0.4, "magnetic_order": "none"}, {"method": "revPBE+D3", "program": "our DFT code", "values": {"volume": 18.14, "a": 3.311}, "minus_measured": {"volume": -0.36, "a": -0.021}, "volume_above_measured_percent": -1.9, "magnetic_order": "none", "vCPU_hours": 0.084, "longest_run": "Our DFT code, revPBE+D3 relaxation (2 atoms, 2,916 k-points, spin-polarised, 5 steps): 31 s on 4 vCPUs (Intel Xeon)"}, {"method": "rVV10", "program": "VASP 6.6.1", "values": {"volume": 19.38, "a": 3.384}, "minus_measured": {"volume": 0.88, "a": 0.052}, "volume_above_measured_percent": 4.8, "magnetic_order": "none"}, {"method": "vdW-DF-cx", "program": "VASP 6.6.1", "values": {"volume": 18.25, "a": 3.317}, "minus_measured": {"volume": -0.25, "a": -0.015}, "volume_above_measured_percent": -1.4, "magnetic_order": "none"}, {"method": "vdW-DF2", "program": "VASP 6.6.1", "values": {"volume": 20.46, "a": 3.446}, "minus_measured": {"volume": 1.96, "a": 0.114}, "volume_above_measured_percent": 10.6, "magnetic_order": "none"}, {"method": "vdW-DF3-opt2", "program": "VASP 6.6.1", "values": {"volume": 18.5, "a": 3.332}, "minus_measured": {"volume": 0.0, "a": 0.0}, "volume_above_measured_percent": 0.0, "magnetic_order": "none"}], "meta-GGAs": [{"method": "LAK", "program": "VASP 6.6.1", "values": {"volume": 19.4, "a": 3.385}, "minus_measured": {"volume": 0.9, "a": 0.053}, "volume_above_measured_percent": 4.9, "magnetic_order": "antiferromagnetic"}, {"method": "MS2", "program": "VASP 6.6.1", "values": {"volume": 18.26, "a": 3.318}, "minus_measured": {"volume": -0.24, "a": -0.014}, "volume_above_measured_percent": -1.3, "magnetic_order": "none"}, {"method": "OFR2", "program": "VASP 6.6.1", "values": {"volume": 18.28, "a": 3.319}, "minus_measured": {"volume": -0.22, "a": -0.013}, "volume_above_measured_percent": -1.2, "magnetic_order": "none"}, {"method": "r²SCAN", "program": "our DFT code", "values": {"volume": 18.55, "a": 3.335}, "minus_measured": {"volume": 0.05, "a": 0.003}, "volume_above_measured_percent": 0.3, "magnetic_order": "none", "vCPU_hours": 0.38, "longest_run": "Our DFT code, r²SCAN relaxation (2 atoms, 5,488 k-points, spin-polarised, 4 steps): 2.9 min on 4 vCPUs (AMD EPYC 7R43)"}, {"method": "r²SCAN", "program": "VASP 6.6.1", "values": {"volume": 18.65, "a": 3.341}, "minus_measured": {"volume": 0.15, "a": 0.009}, "volume_above_measured_percent": 0.8, "magnetic_order": "ferromagnetic, too faint to trust"}, {"method": "r²SCAN", "program": "ABINIT 10.8.3", "values": {"volume": 18.75, "a": 3.347}, "minus_measured": {"volume": 0.25, "a": 0.015}, "volume_above_measured_percent": 1.4, "magnetic_order": "none"}, {"method": "r²SCAN+D3", "program": "our DFT code", "values": {"volume": 18.29, "a": 3.319}, "minus_measured": {"volume": -0.21, "a": -0.013}, "volume_above_measured_percent": -1.1, "magnetic_order": "none", "vCPU_hours": 0.35, "longest_run": "Our DFT code, r²SCAN+D3 relaxation (2 atoms, 5,488 k-points, spin-polarised, 4 steps): 79 s on 4 vCPUs (AMD EPYC)"}, {"method": "r²SCAN+D4", "program": "our DFT code", "values": {"volume": 18.37, "a": 3.325}, "minus_measured": {"volume": -0.13, "a": -0.007}, "volume_above_measured_percent": -0.7, "magnetic_order": "none", "vCPU_hours": 0.34, "longest_run": "Our DFT code, r²SCAN+D4 relaxation (2 atoms, 5,488 k-points, spin-polarised, 4 steps): 1.7 min on 4 vCPUs (Intel Xeon)"}, {"method": "r²SCAN+rVV10", "program": "our DFT code", "values": {"volume": 18.31, "a": 3.321}, "minus_measured": {"volume": -0.19, "a": -0.011}, "volume_above_measured_percent": -1.0, "magnetic_order": "none", "vCPU_hours": 0.38, "longest_run": "Our DFT code, r²SCAN+rVV10 relaxation (2 atoms, 2,916 k-points, spin-polarised, 5 steps): 71 s on 4 vCPUs (Intel Xeon)"}, {"method": "SCAN", "program": "VASP 6.6.1", "values": {"volume": 18.18, "a": 3.313}, "minus_measured": {"volume": -0.32, "a": -0.019}, "volume_above_measured_percent": -1.7, "magnetic_order": "none"}], "hybrid functionals": [{"method": "B3LYP", "program": "our DFT code", "values": {"volume": 19.42, "a": 3.386}, "minus_measured": {"volume": 0.92, "a": 0.054}, "volume_above_measured_percent": 5.0, "magnetic_order": "ferromagnetic", "vCPU_hours": 4.2, "longest_run": "Our DFT code, B3LYP relaxation (2 atoms, 1,372 k-points, spin-polarised, 5 steps): 7.0 min on 16 vCPUs (AMD EPYC)"}, {"method": "HSE06", "program": "VASP 6.6.1", "values": {"volume": 18.76, "a": 3.348}, "minus_measured": {"volume": 0.26, "a": 0.016}, "volume_above_measured_percent": 1.4, "magnetic_order": "none"}, {"method": "HSE06+D3", "program": "our DFT code", "values": {"volume": 17.84, "a": 3.292}, "minus_measured": {"volume": -0.66, "a": -0.04}, "volume_above_measured_percent": -3.5, "magnetic_order": "none", "vCPU_hours": 7.2, "longest_run": "Our DFT code, HSE06+D3 relaxation (2 atoms, 1,372 k-points, spin-polarised, 5 steps): 14 min on 16 vCPUs (Intel Xeon)"}, {"method": "HSEsol", "program": "our DFT code", "values": {"volume": 18.17, "a": 3.312}, "minus_measured": {"volume": -0.33, "a": -0.02}, "volume_above_measured_percent": -1.8, "magnetic_order": "none", "vCPU_hours": 2.9, "longest_run": "Our DFT code, HSEsol relaxation (2 atoms, 1,372 k-points, spin-polarised, 5 steps): 5.4 min on 16 vCPUs (AMD EPYC)"}, {"method": "PBE0", "program": "our DFT code", "values": {"volume": 18.68, "a": 3.343}, "minus_measured": {"volume": 0.18, "a": 0.011}, "volume_above_measured_percent": 1.0, "magnetic_order": "none", "vCPU_hours": 2.0, "longest_run": "Our DFT code, r²SCAN relaxation (2 atoms, 5,488 k-points, spin-polarised, 4 steps): 2.9 min on 4 vCPUs (AMD EPYC 7R43)"}, {"method": "r²SCAN0", "program": "our DFT code", "values": {"volume": 18.51, "a": 3.333}, "minus_measured": {"volume": 0.01, "a": 0.001}, "volume_above_measured_percent": 0.1, "magnetic_order": "ferromagnetic", "vCPU_hours": 2.5, "longest_run": "Our DFT code, r²SCAN0 relaxation (2 atoms, 1,372 k-points, spin-polarised, 4 steps): 3.3 min on 16 vCPUs (AMD EPYC)"}, {"method": "r²SCANh", "program": "our DFT code", "values": {"volume": 18.55, "a": 3.335}, "minus_measured": {"volume": 0.05, "a": 0.003}, "volume_above_measured_percent": 0.3, "magnetic_order": "ferromagnetic", "vCPU_hours": 2.0, "longest_run": "Our DFT code, r²SCAN relaxation (2 atoms, 5,488 k-points, spin-polarised, 4 steps): 2.9 min on 4 vCPUs (AMD EPYC 7R43)"}]}, "without_a_value": [{"methods": ["revTPSS in VASP"], "why": "Our set-up doesn't run it."}, {"methods": ["r²SCAN-L in VASP"], "why": "Our set-up doesn't run it."}]}